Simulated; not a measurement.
{"formula": "Co2FeGa", "space_group": "Fm-3m", "property": "cell", "units": {"volume": "Å³ per atom", "a": "Å"}, "notes": ["The measured volume is a single paper's, mostly at room temperature, and other papers' can differ from it by 1 or 2%.", "A calculated cell leaves out zero-point and thermal expansion, unless its method names them.", "The starting structure is a measured one from the Crystallography Open Database, with 4 atoms in the primitive cell.", "Each ground state has the lowest of a few collinear magnetic orders, which needn't be the real crystal's.", "A method without structure_from relaxed the crystal itself. Its time sums all of its runs on this crystal, with any search of magnetic orders. A method with structure_from starts from that ground state, whose runs its time leaves out, and so does one with relaxed_again_from, which then relaxes the crystal by its own method. Runs on elements and free atoms, which many crystals share, are mostly left out too. Machines differ, so like runs' times can differ severalfold. K-points are counted before symmetry."], "measured": [{"quantity": "volume", "value": 11.8, "conditions": "at an unlisted temperature", "source": "Buschow et al., Journal of Magnetism and Magnetic Materials 38, 1, 1983; COD 1524168"}, {"quantity": "a", "value": 5.737, "conditions": "at an unlisted temperature", "source": "Buschow et al., Journal of Magnetism and Magnetic Materials 38, 1, 1983; COD 1524168"}], "calculated": {"learned potentials": [{"method": "MACE-MPA-0 (a learned potential that was trained on PBE), at its own relaxed structure and not DFT's", "program": "UPET 0.3.1; MACE 0.3.16; ASE 3.30", "calculation": "a look by learned potentials", "values": {"volume": 11.8}, "minus_measured": {"volume": 0.0}, "vCPU_hours": 0.76, "longest_run": "The learned potentials MACE-MPA-0, PET-MAD, PET-OMat and PET-OMATPES, relaxation in each (12 atoms): 38 s on 4 vCPUs (AMD EPYC)", "time_is_shared_with": ["PET-OMATPES", "PET-OMat"]}, {"method": "PET-OMat (a learned potential that was trained on PBE), at its own relaxed structure and not DFT's", "program": "UPET 0.3.1; MACE 0.3.16; ASE 3.30", "calculation": "a look by learned potentials", "values": {"volume": 11.7}, "minus_measured": {"volume": -0.1}, "vCPU_hours": 0.76, "longest_run": "The learned potentials MACE-MPA-0, PET-MAD, PET-OMat and PET-OMATPES, relaxation in each (12 atoms): 38 s on 4 vCPUs (AMD EPYC)", "time_is_shared_with": ["PET-OMATPES", "MACE-MPA-0"]}, {"method": "PET-OMATPES (a learned potential that was trained on r²SCAN), at its own relaxed structure and not DFT's", "program": "UPET 0.3.1; MACE 0.3.16; ASE 3.30", "calculation": "a look by learned potentials", "values": {"volume": 11.38}, "minus_measured": {"volume": -0.42}, "vCPU_hours": 0.76, "longest_run": "The learned potentials MACE-MPA-0, PET-MAD, PET-OMat and PET-OMATPES, relaxation in each (12 atoms): 38 s on 4 vCPUs (AMD EPYC)", "time_is_shared_with": ["PET-OMat", "MACE-MPA-0"]}], "the local density approximation": [{"method": "LDA", "program": "our DFT code", "values": {"volume": 10.8, "a": 5.571}, "minus_measured": {"volume": -1.0, "a": -0.166}, "volume_above_measured_percent": -8.4, "magnetic_order": "ferromagnetic", "vCPU_hours": 0.33, "longest_run": "Our DFT code, LDA single point (8 atoms, 512 k-points, spin-polarised, light settings): 41 s on 4 vCPUs (Intel Xeon)"}], "GGAs": [{"method": "AM05", "program": "VASP 6.6.1", "values": {"volume": 11.15, "a": 5.63}, "minus_measured": {"volume": -0.65, "a": -0.107}, "volume_above_measured_percent": -5.5, "magnetic_order": "ferromagnetic"}, {"method": "BLYP", "program": "our DFT code", "values": {"volume": 12.24, "a": 5.806}, "minus_measured": {"volume": 0.44, "a": 0.069}, "volume_above_measured_percent": 3.7, "magnetic_order": "ferromagnetic", "vCPU_hours": 0.35, "longest_run": "Our DFT code, BLYP single point (16 atoms, 216 k-points, spin-polarised, light settings): 25 s on 16 vCPUs (Intel Xeon)"}, {"method": "PBE", "program": "VASP 6.6.1", "values": {"volume": 11.71, "a": 5.722}, "minus_measured": {"volume": -0.09, "a": -0.015}, "volume_above_measured_percent": -0.8, "magnetic_order": "ferromagnetic"}, {"method": "PBE", "program": "our DFT code", "values": {"volume": 11.69, "a": 5.72}, "minus_measured": {"volume": -0.11, "a": -0.017}, "volume_above_measured_percent": -0.9, "magnetic_order": "ferromagnetic", "vCPU_hours": 0.26, "longest_run": "Our DFT code, PBE single point (16 atoms, 216 k-points, spin-polarised, light settings): 27 s on 4 vCPUs (Intel Xeon)"}, {"method": "PBEsol", "program": "our DFT code", "values": {"volume": 11.19, "a": 5.636}, "minus_measured": {"volume": -0.61, "a": -0.101}, "volume_above_measured_percent": -5.2, "magnetic_order": "ferromagnetic", "vCPU_hours": 0.3, "longest_run": "Our DFT code, PBEsol single point (8 atoms, 512 k-points, spin-polarised, light settings): 30 s on 4 vCPUs (Intel Xeon)"}, {"method": "PBEsol", "program": "VASP 6.6.1", "values": {"volume": 11.2, "a": 5.638}, "minus_measured": {"volume": -0.6, "a": -0.099}, "volume_above_measured_percent": -5.1, "magnetic_order": "ferromagnetic"}, {"method": "revPBE", "program": "our DFT code", "values": {"volume": 11.92, "a": 5.757}, "minus_measured": {"volume": 0.12, "a": 0.02}, "volume_above_measured_percent": 1.0, "magnetic_order": "ferromagnetic", "vCPU_hours": 0.25, "longest_run": "Our DFT code, revPBE single point (16 atoms, 216 k-points, spin-polarised, light settings): 27 s on 4 vCPUs (Intel Xeon)"}, {"method": "RPBE", "program": "our DFT code", "values": {"volume": 12.02, "a": 5.772}, "minus_measured": {"volume": 0.22, "a": 0.035}, "volume_above_measured_percent": 1.8, "magnetic_order": "ferromagnetic", "vCPU_hours": 0.25, "longest_run": "Our DFT code, RPBE single point (16 atoms, 216 k-points, spin-polarised, light settings): 24 s on 4 vCPUs (Intel Xeon)"}], "GGAs with dispersion forces": [{"method": "BEEF-vdW", "program": "VASP 6.6.1", "values": {"volume": 11.89, "a": 5.751}, "minus_measured": {"volume": 0.09, "a": 0.014}, "volume_above_measured_percent": 0.7, "magnetic_order": "ferromagnetic"}, {"method": "optB86b-vdW", "program": "VASP 6.6.1", "values": {"volume": 11.43, "a": 5.676}, "minus_measured": {"volume": -0.37, "a": -0.061}, "volume_above_measured_percent": -3.2, "magnetic_order": "ferromagnetic"}, {"method": "optB88-vdW", "program": "VASP 6.6.1", "values": {"volume": 11.64, "a": 5.71}, "minus_measured": {"volume": -0.16, "a": -0.027}, "volume_above_measured_percent": -1.4, "magnetic_order": "ferromagnetic"}, {"method": "PBE+D3", "program": "our DFT code", "values": {"volume": 11.35, "a": 5.664}, "minus_measured": {"volume": -0.45, "a": -0.073}, "volume_above_measured_percent": -3.8, "magnetic_order": "ferromagnetic", "vCPU_hours": 0.38, "longest_run": "Our DFT code, PBE+D3 single point (8 atoms, 512 k-points, spin-polarised, light settings): 37 s on 4 vCPUs (Intel Xeon)"}, {"method": "rev-vdW-DF2", "program": "VASP 6.6.1", "values": {"volume": 11.47, "a": 5.683}, "minus_measured": {"volume": -0.33, "a": -0.054}, "volume_above_measured_percent": -2.8, "magnetic_order": "ferromagnetic"}, {"method": "revPBE+D3", "program": "our DFT code", "values": {"volume": 11.26, "a": 5.648}, "minus_measured": {"volume": -0.54, "a": -0.089}, "volume_above_measured_percent": -4.6, "magnetic_order": "ferromagnetic", "vCPU_hours": 0.39, "longest_run": "Our DFT code, revPBE+D3 single point (8 atoms, 512 k-points, spin-polarised, light settings): 38 s on 4 vCPUs (Intel Xeon)"}, {"method": "rVV10", "program": "VASP 6.6.1", "values": {"volume": 11.86, "a": 5.746}, "minus_measured": {"volume": 0.06, "a": 0.009}, "volume_above_measured_percent": 0.5, "magnetic_order": "ferromagnetic"}, {"method": "vdW-DF-cx", "program": "VASP 6.6.1", "values": {"volume": 11.28, "a": 5.651}, "minus_measured": {"volume": -0.52, "a": -0.086}, "volume_above_measured_percent": -4.4, "magnetic_order": "ferromagnetic"}, {"method": "vdW-DF2", "program": "VASP 6.6.1", "values": {"volume": 12.55, "a": 5.857}, "minus_measured": {"volume": 0.75, "a": 0.12}, "volume_above_measured_percent": 6.4, "magnetic_order": "ferromagnetic"}, {"method": "vdW-DF3-opt2", "program": "VASP 6.6.1", "values": {"volume": 11.43, "a": 5.676}, "minus_measured": {"volume": -0.37, "a": -0.061}, "volume_above_measured_percent": -3.2, "magnetic_order": "ferromagnetic"}], "meta-GGAs": [{"method": "LAK", "program": "VASP 6.6.1", "values": {"volume": 12.12, "a": 5.789}, "minus_measured": {"volume": 0.32, "a": 0.052}, "volume_above_measured_percent": 2.7, "magnetic_order": "ferromagnetic"}, {"method": "MS2", "program": "VASP 6.6.1", "notes": ["In our tests on magnetic metals, MS2's runs in VASP on one structure settled in states up to 0.17 eV per atom apart."], "values": {"volume": 11.31, "a": 5.657}, "minus_measured": {"volume": -0.49, "a": -0.08}, "volume_above_measured_percent": -4.1, "magnetic_order": "ferromagnetic"}, {"method": "OFR2", "program": "VASP 6.6.1", "values": {"volume": 11.23, "a": 5.644}, "minus_measured": {"volume": -0.57, "a": -0.093}, "volume_above_measured_percent": -4.8, "magnetic_order": "ferromagnetic"}, {"method": "revTPSS", "program": "VASP 6.6.1", "values": {"volume": 11.19, "a": 5.636}, "minus_measured": {"volume": -0.61, "a": -0.101}, "volume_above_measured_percent": -5.2, "magnetic_order": "ferromagnetic"}, {"method": "r²SCAN", "program": "our DFT code", "values": {"volume": 11.4, "a": 5.671}, "minus_measured": {"volume": -0.4, "a": -0.066}, "volume_above_measured_percent": -3.4, "magnetic_order": "ferromagnetic", "vCPU_hours": 0.46, "H100_GPU_hours": 0.0013, "longest_run": "Our DFT code, r²SCAN single point (8 atoms, 432 k-points, spin-polarised, light settings): 1.9 min on 4 vCPUs (AMD EPYC 9R45)"}, {"method": "r²SCAN", "program": "VASP 6.6.1", "values": {"volume": 11.39, "a": 5.669}, "minus_measured": {"volume": -0.41, "a": -0.068}, "volume_above_measured_percent": -3.5, "magnetic_order": "ferromagnetic"}, {"method": "r²SCAN", "program": "ABINIT 10.8.3", "values": {"volume": 11.44, "a": 5.677}, "minus_measured": {"volume": -0.36, "a": -0.06}, "volume_above_measured_percent": -3.1, "magnetic_order": "ferromagnetic"}, {"method": "r²SCAN+D3", "program": "our DFT code", "values": {"volume": 11.25, "a": 5.646}, "minus_measured": {"volume": -0.55, "a": -0.091}, "volume_above_measured_percent": -4.7, "magnetic_order": "ferromagnetic", "vCPU_hours": 0.91, "longest_run": "Our DFT code, r²SCAN+D3 single point (8 atoms, 512 k-points, spin-polarised, light settings): 3.3 min on 4 vCPUs (Intel Xeon)"}, {"method": "r²SCAN+D4", "program": "our DFT code", "values": {"volume": 11.3, "a": 5.654}, "minus_measured": {"volume": -0.5, "a": -0.083}, "volume_above_measured_percent": -4.3, "magnetic_order": "ferromagnetic", "vCPU_hours": 0.98, "longest_run": "Our DFT code, r²SCAN+D4 single point (8 atoms, 512 k-points, spin-polarised, light settings): 4.7 min on 4 vCPUs (Intel Xeon)"}, {"method": "r²SCAN+rVV10", "program": "our DFT code", "values": {"volume": 11.29, "a": 5.653}, "minus_measured": {"volume": -0.51, "a": -0.084}, "volume_above_measured_percent": -4.3, "magnetic_order": "ferromagnetic", "vCPU_hours": 0.86, "longest_run": "Our DFT code, r²SCAN+rVV10 single point (8 atoms, 512 k-points, spin-polarised, light settings): 2.8 min on 4 vCPUs (Intel Xeon)"}], "hybrid functionals": [{"method": "B3LYP", "program": "our DFT code", "values": {"volume": 11.92, "a": 5.757}, "minus_measured": {"volume": 0.12, "a": 0.02}, "volume_above_measured_percent": 1.0, "magnetic_order": "ferromagnetic", "vCPU_hours": 11, "H100_GPU_hours": 0.0013, "longest_run": "Our DFT code, B3LYP relaxation (8 atoms, 256 k-points, spin-polarised, 7 steps): 19 min on 16 vCPUs (AMD EPYC)"}, {"method": "HSE06", "program": "our DFT code", "values": {"volume": 12.11, "a": 5.786}, "minus_measured": {"volume": 0.31, "a": 0.049}, "volume_above_measured_percent": 2.6, "magnetic_order": "ferromagnetic", "vCPU_hours": 8.8, "H100_GPU_hours": 0.0013, "longest_run": "Our DFT code, HSE06 relaxation (8 atoms, 256 k-points, spin-polarised, 7 steps): 15 min on 16 vCPUs (Intel Xeon)"}, {"method": "HSE06+D3", "program": "our DFT code", "values": {"volume": 11.34, "a": 5.661}, "minus_measured": {"volume": -0.46, "a": -0.076}, "volume_above_measured_percent": -3.9, "magnetic_order": "ferromagnetic", "vCPU_hours": 5.6, "longest_run": "Our DFT code, HSE06+D3 relaxation (8 atoms, 256 k-points, spin-polarised, 4 steps): 5.6 min on 16 vCPUs (AMD EPYC)"}, {"method": "HSEsol", "program": "our DFT code", "values": {"volume": 11.3, "a": 5.655}, "minus_measured": {"volume": -0.5, "a": -0.082}, "volume_above_measured_percent": -4.2, "magnetic_order": "ferromagnetic", "vCPU_hours": 7.1, "H100_GPU_hours": 0.0013, "longest_run": "Our DFT code, HSEsol relaxation (8 atoms, 256 k-points, spin-polarised, 4 steps): 10 min on 16 vCPUs (Intel Xeon)"}, {"method": "PBE0", "program": "our DFT code", "values": {"volume": 11.79, "a": 5.735}, "minus_measured": {"volume": -0.01, "a": -0.002}, "volume_above_measured_percent": -0.1, "magnetic_order": "ferromagnetic", "vCPU_hours": 15, "H100_GPU_hours": 0.0013, "longest_run": "Our DFT code, PBE0 relaxation (8 atoms, 256 k-points, spin-polarised, 5 steps): 21 min on 16 vCPUs (Intel Xeon)"}, {"method": "r²SCAN0", "program": "our DFT code", "values": {"volume": 12.58, "a": 5.861}, "minus_measured": {"volume": 0.78, "a": 0.124}, "volume_above_measured_percent": 6.6, "magnetic_order": "ferromagnetic", "vCPU_hours": 16, "H100_GPU_hours": 0.0013, "longest_run": "Our DFT code, r²SCAN0 relaxation (8 atoms, 256 k-points, spin-polarised, 7 steps): 17 min on 16 vCPUs (AMD EPYC)"}, {"method": "r²SCANh", "program": "our DFT code", "values": {"volume": 11.44, "a": 5.677}, "minus_measured": {"volume": -0.36, "a": -0.06}, "volume_above_measured_percent": -3.1, "magnetic_order": "ferromagnetic", "vCPU_hours": 8.1, "H100_GPU_hours": 0.0013, "longest_run": "Our DFT code, r²SCANh relaxation (8 atoms, 256 k-points, spin-polarised, 6 steps): 14 min on 16 vCPUs (Intel Xeon)"}]}, "without_a_value": [{"methods": ["SCAN in VASP"], "why": "Our set-up doesn't run it."}, {"methods": ["PBE+U in our DFT code"], "why": "Our set-up doesn't run it: PBE+U's Hubbard U and elements' energies were fitted to oxides, and don't hold in an alloy."}, {"methods": ["r²SCAN-L in VASP"], "why": "It gave no result. The electrons settled in another state when the bands were calculated."}]}